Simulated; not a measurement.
{"formula": "ZnGeAs2", "space_group": "I-42d", "property": "cell", "units": {"volume": "Å³ per atom", "a": "Å", "c": "Å"}, "notes": ["The measured volume is a single paper's, mostly at room temperature, and other papers' can differ from it by 1 or 2%.", "A calculated cell leaves out zero-point and thermal expansion, unless its method names them.", "The starting structure is a measured one from the Crystallography Open Database, with 8 atoms in the primitive cell.", "A method without structure_from relaxed the crystal itself. Its time sums all of its runs on this crystal, with any search of magnetic orders. A method with structure_from starts from that ground state, whose runs its time leaves out, and so does one with relaxed_again_from, which then relaxes the crystal by its own method. Runs on elements and free atoms, which many crystals share, are mostly left out too. Machines differ, so like runs' times can differ severalfold. K-points are counted before symmetry."], "measured": [{"quantity": "volume", "value": 22.4, "conditions": "at an unlisted temperature", "source": "Pfister, Acta Crystallographica 11, 221, 1958; COD 2310650"}, {"quantity": "a", "value": 5.67, "conditions": "at an unlisted temperature", "source": "Pfister, Acta Crystallographica 11, 221, 1958; COD 2310650"}, {"quantity": "c", "value": 11.15, "conditions": "at an unlisted temperature", "source": "Pfister, Acta Crystallographica 11, 221, 1958; COD 2310650"}], "calculated": {"the local density approximation": [{"method": "LDA", "program": "our DFT code", "values": {"volume": 21.69, "a": 5.596, "c": 11.085}, "minus_measured": {"volume": -0.71, "a": -0.074, "c": -0.065}, "volume_above_measured_percent": -3.2, "vCPU_hours": 0.2, "longest_run": "Our DFT code, LDA relaxation (8 atoms, 147 k-points, 4 steps): 44 s on 4 vCPUs (Intel Xeon)"}], "GGAs": [{"method": "AM05", "program": "VASP 6.6.1", "values": {"volume": 22.45, "a": 5.664, "c": 11.196}, "minus_measured": {"volume": 0.05, "a": -0.006, "c": 0.046}, "volume_above_measured_percent": 0.2}, {"method": "BLYP", "program": "our DFT code", "values": {"volume": 24.97, "a": 5.869, "c": 11.599}, "minus_measured": {"volume": 2.57, "a": 0.199, "c": 0.449}, "volume_above_measured_percent": 11.5, "vCPU_hours": 0.44, "longest_run": "Our DFT code, BLYP single point with band energies (8 atoms, 245 k-points, bands at 105 k-points): 1.7 min on 4 vCPUs (Intel Xeon)"}, {"method": "PBE", "program": "VASP 6.6.1", "values": {"volume": 23.53, "a": 5.754, "c": 11.37}, "minus_measured": {"volume": 1.13, "a": 0.084, "c": 0.22}, "volume_above_measured_percent": 5.0}, {"method": "PBE", "program": "our DFT code", "values": {"volume": 23.47, "a": 5.75, "c": 11.358}, "minus_measured": {"volume": 1.07, "a": 0.08, "c": 0.208}, "volume_above_measured_percent": 4.8, "vCPU_hours": 0.31, "longest_run": "Our DFT code, PBE single point with band energies (8 atoms, 245 k-points, bands at 337 k-points): 35 s on 16 vCPUs (AMD EPYC)"}, {"method": "PBEsol", "program": "our DFT code", "values": {"volume": 22.35, "a": 5.654, "c": 11.186}, "minus_measured": {"volume": -0.05, "a": -0.016, "c": 0.036}, "volume_above_measured_percent": -0.2, "vCPU_hours": 0.25, "longest_run": "Our DFT code, PBEsol relaxation (8 atoms, 5×5×5 k-mesh, 4 steps): 85 s on 4 vCPUs (Intel Xeon)"}, {"method": "PBEsol", "program": "VASP 6.6.1", "values": {"volume": 22.36, "a": 5.657, "c": 11.182}, "minus_measured": {"volume": -0.04, "a": -0.013, "c": 0.032}, "volume_above_measured_percent": -0.2}, {"method": "revPBE", "program": "our DFT code", "values": {"volume": 24.02, "a": 5.796, "c": 11.438}, "minus_measured": {"volume": 1.62, "a": 0.126, "c": 0.288}, "volume_above_measured_percent": 7.2, "vCPU_hours": 0.42, "longest_run": "Our DFT code, revPBE relaxation (8 atoms, 5×5×5 k-mesh, 5 steps): 57 s on 4 vCPUs (Intel Xeon)"}, {"method": "RPBE", "program": "our DFT code", "values": {"volume": 24.24, "a": 5.815, "c": 11.47}, "minus_measured": {"volume": 1.84, "a": 0.145, "c": 0.32}, "volume_above_measured_percent": 8.2, "vCPU_hours": 0.56, "longest_run": "Our DFT code, RPBE single point with band energies (8 atoms, 245 k-points, bands at 105 k-points): 56 s on 4 vCPUs (Intel Xeon)"}], "GGAs with dispersion forces": [{"method": "BEEF-vdW", "program": "VASP 6.6.1", "values": {"volume": 23.99, "a": 5.793, "c": 11.438}, "minus_measured": {"volume": 1.59, "a": 0.123, "c": 0.288}, "volume_above_measured_percent": 7.1}, {"method": "optB86b-vdW", "program": "VASP 6.6.1", "values": {"volume": 22.87, "a": 5.7, "c": 11.265}, "minus_measured": {"volume": 0.47, "a": 0.03, "c": 0.115}, "volume_above_measured_percent": 2.1}, {"method": "optB88-vdW", "program": "VASP 6.6.1", "values": {"volume": 23.33, "a": 5.737, "c": 11.343}, "minus_measured": {"volume": 0.93, "a": 0.067, "c": 0.193}, "volume_above_measured_percent": 4.2}, {"method": "PBE+D3", "program": "our DFT code", "values": {"volume": 22.53, "a": 5.671, "c": 11.208}, "minus_measured": {"volume": 0.13, "a": 0.001, "c": 0.058}, "volume_above_measured_percent": 0.5, "vCPU_hours": 0.12, "longest_run": "Our DFT code, PBE+D3 single point (8 atoms, 75 k-points, spin-polarised): 27 s on 4 vCPUs (Intel Xeon)"}, {"method": "rev-vdW-DF2", "program": "VASP 6.6.1", "values": {"volume": 23.04, "a": 5.713, "c": 11.293}, "minus_measured": {"volume": 0.64, "a": 0.043, "c": 0.143}, "volume_above_measured_percent": 2.8}, {"method": "revPBE+D3", "program": "our DFT code", "values": {"volume": 22.14, "a": 5.64, "c": 11.136}, "minus_measured": {"volume": -0.26, "a": -0.03, "c": -0.014}, "volume_above_measured_percent": -1.2, "vCPU_hours": 0.17, "longest_run": "Our DFT code, revPBE+D3 relaxation (8 atoms, 5×5×5 k-mesh, 4 steps): 24 s on 4 vCPUs (Intel Xeon)"}, {"method": "rVV10", "program": "VASP 6.6.1", "values": {"volume": 23.96, "a": 5.787, "c": 11.447}, "minus_measured": {"volume": 1.56, "a": 0.117, "c": 0.297}, "volume_above_measured_percent": 6.9}, {"method": "vdW-DF-cx", "program": "VASP 6.6.1", "values": {"volume": 22.49, "a": 5.668, "c": 11.202}, "minus_measured": {"volume": 0.09, "a": -0.002, "c": 0.052}, "volume_above_measured_percent": 0.4}, {"method": "vdW-DF2", "program": "VASP 6.6.1", "values": {"volume": 25.8, "a": 5.931, "c": 11.739}, "minus_measured": {"volume": 3.4, "a": 0.261, "c": 0.589}, "volume_above_measured_percent": 15.2}, {"method": "vdW-DF3-opt2", "program": "VASP 6.6.1", "values": {"volume": 22.93, "a": 5.704, "c": 11.276}, "minus_measured": {"volume": 0.53, "a": 0.034, "c": 0.126}, "volume_above_measured_percent": 2.3}], "meta-GGAs": [{"method": "LAK", "program": "VASP 6.6.1", "values": {"volume": 23.78, "a": 5.774, "c": 11.409}, "minus_measured": {"volume": 1.38, "a": 0.104, "c": 0.259}, "volume_above_measured_percent": 6.1}, {"method": "MS2", "program": "VASP 6.6.1", "values": {"volume": 22.1, "a": 5.637, "c": 11.127}, "minus_measured": {"volume": -0.3, "a": -0.033, "c": -0.023}, "volume_above_measured_percent": -1.4}, {"method": "OFR2", "program": "VASP 6.6.1", "values": {"volume": 22.15, "a": 5.639, "c": 11.145}, "minus_measured": {"volume": -0.25, "a": -0.031, "c": -0.005}, "volume_above_measured_percent": -1.1}, {"method": "revTPSS", "program": "VASP 6.6.1", "values": {"volume": 22.58, "a": 5.677, "c": 11.207}, "minus_measured": {"volume": 0.18, "a": 0.007, "c": 0.057}, "volume_above_measured_percent": 0.8}, {"method": "r²SCAN", "program": "our DFT code", "values": {"volume": 22.53, "a": 5.672, "c": 11.203}, "minus_measured": {"volume": 0.13, "a": 0.002, "c": 0.053}, "volume_above_measured_percent": 0.6, "vCPU_hours": 0.24, "longest_run": "Our DFT code, r²SCAN single point with band energies (8 atoms, 147 k-points, bands at 70 k-points): 69 s on 4 vCPUs (Intel Xeon)"}, {"method": "r²SCAN", "program": "VASP 6.6.1", "values": {"volume": 22.55, "a": 5.675, "c": 11.204}, "minus_measured": {"volume": 0.15, "a": 0.005, "c": 0.054}, "volume_above_measured_percent": 0.7}, {"method": "r²SCAN", "program": "ABINIT 10.8.3", "values": {"volume": 22.56, "a": 5.675, "c": 11.206}, "minus_measured": {"volume": 0.16, "a": 0.005, "c": 0.056}, "volume_above_measured_percent": 0.7}, {"method": "r²SCAN+D3", "program": "our DFT code", "values": {"volume": 22.17, "a": 5.643, "c": 11.138}, "minus_measured": {"volume": -0.23, "a": -0.027, "c": -0.012}, "volume_above_measured_percent": -1.1, "vCPU_hours": 0.23, "longest_run": "Our DFT code, r²SCAN+D3 relaxation (8 atoms, 5×5×5 k-mesh, 4 steps): 70 s on 4 vCPUs (Intel Xeon)"}, {"method": "r²SCAN+D4", "program": "our DFT code", "values": {"volume": 22.27, "a": 5.652, "c": 11.156}, "minus_measured": {"volume": -0.13, "a": -0.018, "c": 0.006}, "volume_above_measured_percent": -0.6, "vCPU_hours": 0.34, "longest_run": "Our DFT code, r²SCAN+D4 relaxation (8 atoms, 5×5×5 k-mesh, 4 steps): 2.5 min on 4 vCPUs (Intel Xeon)"}, {"method": "r²SCAN+rVV10", "program": "our DFT code", "values": {"volume": 22.26, "a": 5.651, "c": 11.155}, "minus_measured": {"volume": -0.14, "a": -0.019, "c": 0.005}, "volume_above_measured_percent": -0.6, "vCPU_hours": 0.32, "longest_run": "Our DFT code, r²SCAN+rVV10 single point (8 atoms, 75 k-points, spin-polarised): 79 s on 4 vCPUs (Intel Xeon)"}, {"method": "r²SCAN-L", "program": "VASP 6.6.1", "values": {"volume": 22.88, "a": 5.703, "c": 11.258}, "minus_measured": {"volume": 0.48, "a": 0.033, "c": 0.108}, "volume_above_measured_percent": 2.1}, {"method": "SCAN", "program": "VASP 6.6.1", "values": {"volume": 22.39, "a": 5.658, "c": 11.187}, "minus_measured": {"volume": -0.01, "a": -0.012, "c": 0.037}, "volume_above_measured_percent": -0.1}], "hybrid functionals": [{"method": "B3LYP", "program": "our DFT code", "values": {"volume": 23.84, "a": 5.783, "c": 11.405}, "minus_measured": {"volume": 1.44, "a": 0.113, "c": 0.255}, "volume_above_measured_percent": 6.4, "vCPU_hours": 4.4, "longest_run": "Our DFT code, B3LYP relaxation (8 atoms, 75 k-points, 4 steps): 7.1 min on 16 vCPUs (Intel Xeon)"}, {"method": "HSE06", "program": "our DFT code", "values": {"volume": 22.77, "a": 5.701, "c": 11.209}, "minus_measured": {"volume": 0.37, "a": 0.031, "c": 0.059}, "volume_above_measured_percent": 1.6, "vCPU_hours": 1.0, "longest_run": "Our DFT code, HSE06 relaxation (8 atoms, 75 k-points, 4 steps): 2.1 min on 16 vCPUs (Intel Xeon)"}, {"method": "HSE06", "program": "VASP 6.6.1", "values": {"volume": 22.79, "a": 5.698, "c": 11.234}, "minus_measured": {"volume": 0.39, "a": 0.028, "c": 0.084}, "volume_above_measured_percent": 1.7}, {"method": "HSE06+D3", "program": "our DFT code", "values": {"volume": 21.83, "a": 5.621, "c": 11.054}, "minus_measured": {"volume": -0.57, "a": -0.049, "c": -0.096}, "volume_above_measured_percent": -2.6, "vCPU_hours": 1.8, "longest_run": "Our DFT code, HSE06 single point with band energies (8 atoms, 5×5×5 k-mesh, bands at 3 k-points): 3.4 min on 16 vCPUs (Intel Xeon)"}, {"method": "HSEsol", "program": "our DFT code", "values": {"volume": 22.08, "a": 5.641, "c": 11.104}, "minus_measured": {"volume": -0.32, "a": -0.029, "c": -0.046}, "volume_above_measured_percent": -1.4, "vCPU_hours": 1.5, "longest_run": "Our DFT code, HSEsol relaxation (8 atoms, 75 k-points, 4 steps): 3.5 min on 16 vCPUs (Intel Xeon)"}, {"method": "PBE0", "program": "our DFT code", "values": {"volume": 22.7, "a": 5.696, "c": 11.196}, "minus_measured": {"volume": 0.3, "a": 0.026, "c": 0.046}, "volume_above_measured_percent": 1.3, "vCPU_hours": 2.2, "longest_run": "Our DFT code, PBE0 relaxation (8 atoms, 75 k-points, 4 steps): 5.9 min on 16 vCPUs (Intel Xeon)"}, {"method": "r²SCAN0", "program": "our DFT code", "values": {"volume": 22.25, "a": 5.652, "c": 11.142}, "minus_measured": {"volume": -0.15, "a": -0.018, "c": -0.008}, "volume_above_measured_percent": -0.7, "vCPU_hours": 1.8, "longest_run": "Our DFT code, r²SCAN0 relaxation (8 atoms, 75 k-points, 3 steps): 5.1 min on 16 vCPUs (Intel Xeon)"}, {"method": "r²SCANh", "program": "our DFT code", "values": {"volume": 22.41, "a": 5.664, "c": 11.174}, "minus_measured": {"volume": 0.01, "a": -0.006, "c": 0.024}, "volume_above_measured_percent": 0.0, "vCPU_hours": 0.86, "longest_run": "Our DFT code, r²SCANh relaxation (8 atoms, 75 k-points, 3 steps): 91 s on 16 vCPUs (Intel Xeon)"}]}}